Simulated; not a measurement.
{"formula": "Ni2Si", "space_group": "Pnma", "property": "formation and cohesive energy", "units": {"formation energy": "eV per atom", "cohesive energy": "eV per atom"}, "notes": ["A measured enthalpy of formation is usually for about 298 K, and from the elements in their standard states. It includes zero-point motion and the heat that the compound and its elements take up from 0 K, which a calculated formation energy leaves out.", "The measured volume is a single paper's, mostly at room temperature, and other papers' can differ from it by 1 or 2%.", "The starting structure is a measured one from the Crystallography Open Database, with 12 atoms in the primitive cell.", "A method without structure_from relaxed the crystal itself. Its time sums all of its runs on this crystal, with any search of magnetic orders. A method with structure_from starts from that ground state, whose runs its time leaves out, and so does one with relaxed_again_from, which then relaxes the crystal by its own method. Runs on elements and free atoms, which many crystals share, are mostly left out too. Machines differ, so like runs' times can differ severalfold. K-points are counted before symmetry."], "notes_on_several_methods": [{"methods": ["B3LYP", "HSE06", "HSE06+D3", "HSEsol", "PBE0", "r²SCAN0", "r²SCANh"], "note": "Elemental Ni's magnetic order and energy are in doubt, since its d orbitals have several states. In our tests in HSE06, a ferromagnet of lower symmetry lay 0.05 eV per atom below the cubic one that was compared."}], "measured": [{"quantity": "enthalpy of formation", "value": -0.486, "conditions": "taken here to be of the form with space group Pnma", "source": "quoted by Connétable and Thomas, Journal of Alloys and Compounds, 2011"}, {"quantity": "cohesive energy", "value": 5.01, "conditions": "as an enthalpy, which we made from the first enthalpy of formation above and the elements' measured enthalpies of atomisation at 298 K", "source": "for the elements, McBride et al., NASA Glenn Coefficients for Calculating Thermodynamic Properties of Individual Species, 2002; Cox et al., CODATA Key Values for Thermodynamics, 1989", "remark": "Vibrations, and the free atoms' spin–orbit coupling, usually put such a value below the cohesive energy that is calculated without them, most of all with light or with heavy elements."}], "calculated": {"learned potentials": [{"method": "MACE-MPA-0 (a learned potential that was trained on PBE), at its own relaxed structure and not DFT's", "program": "UPET 0.3.1; MACE 0.3.16; ASE 3.30", "values": {"formation energy": -0.555}, "minus_measured": {"formation energy": -0.069}, "vCPU_hours": 0.66, "longest_run": "The learned potentials MACE-MPA-0, PET-MAD, PET-OMat and PET-OMATPES, relaxation in each (31 atoms): 64 s on 4 vCPUs (AMD EPYC)", "time_is_shared_with": ["PET-OMATPES", "PET-OMat"]}, {"method": "PET-OMat (a learned potential that was trained on PBE), at its own relaxed structure and not DFT's", "program": "UPET 0.3.1; MACE 0.3.16; ASE 3.30", "values": {"formation energy": -0.549}, "minus_measured": {"formation energy": -0.063}, "vCPU_hours": 0.66, "longest_run": "The learned potentials MACE-MPA-0, PET-MAD, PET-OMat and PET-OMATPES, relaxation in each (31 atoms): 64 s on 4 vCPUs (AMD EPYC)", "time_is_shared_with": ["PET-OMATPES", "MACE-MPA-0"]}, {"method": "PET-OMATPES (a learned potential that was trained on r²SCAN), at its own relaxed structure and not DFT's", "program": "UPET 0.3.1; MACE 0.3.16; ASE 3.30", "values": {"formation energy": -0.515}, "minus_measured": {"formation energy": -0.029}, "vCPU_hours": 0.66, "longest_run": "The learned potentials MACE-MPA-0, PET-MAD, PET-OMat and PET-OMATPES, relaxation in each (31 atoms): 64 s on 4 vCPUs (AMD EPYC)", "time_is_shared_with": ["PET-OMat", "MACE-MPA-0"]}], "the local density approximation": [{"method": "LDA", "program": "our DFT code", "notes": ["Its PAW files were made for PBE, and in tests two programs' LDA formation energies typically differed by 0.01 eV per atom, and by 0.02 in oxides."], "values": {"formation energy": -0.645}, "minus_measured": {"formation energy": -0.159}, "volume_above_measured_percent": -5.5, "vCPU_hours": 0.27, "longest_run": "Our DFT code, LDA single point (12 atoms, 280 k-points, spin-polarised, light settings): 30 s on 4 vCPUs (AMD EPYC)"}], "GGAs": [{"method": "AM05", "program": "VASP 6.6.1", "values": {"formation energy": -0.661}, "minus_measured": {"formation energy": -0.175}, "volume_above_measured_percent": -3.4}, {"method": "BLYP", "program": "our DFT code", "caution": "Some of these results are doubtful; see the notes after them.", "values": {"formation energy": -0.365}, "minus_measured": {"formation energy": 0.121}, "volume_above_measured_percent": 9.5, "vCPU_hours": 0.56, "longest_run": "Our DFT code, BLYP single point (12 atoms, 224 k-points, spin-polarised, light settings): 49 s on 4 vCPUs (Intel Xeon)", "notes_on_the_results": {"notes": ["Its relaxation moved far from the starting structure, so its bonding may differ from the real crystal's."]}}, {"method": "PBE", "program": "VASP 6.6.1", "values": {"formation energy": -0.546}, "minus_measured": {"formation energy": -0.06}, "volume_above_measured_percent": 1.2}, {"method": "PBE", "program": "our DFT code", "values": {"formation energy": -0.547}, "minus_measured": {"formation energy": -0.061}, "volume_above_measured_percent": 1.1, "vCPU_hours": 0.22, "longest_run": "Our DFT code, PBE single point (12 atoms, 240 k-points, spin-polarised, light settings): 31 s on 4 vCPUs (AMD EPYC)"}, {"method": "PBEsol", "program": "our DFT code", "values": {"formation energy": -0.625}, "minus_measured": {"formation energy": -0.139}, "volume_above_measured_percent": -2.8, "vCPU_hours": 0.24, "longest_run": "Our DFT code, PBEsol single point (12 atoms, 240 k-points, spin-polarised, light settings): 29 s on 4 vCPUs (AMD EPYC)"}, {"method": "PBEsol", "program": "VASP 6.6.1", "values": {"formation energy": -0.625}, "minus_measured": {"formation energy": -0.139}, "volume_above_measured_percent": -2.6}, {"method": "revPBE", "program": "our DFT code", "values": {"formation energy": -0.524}, "minus_measured": {"formation energy": -0.038}, "volume_above_measured_percent": 2.8, "vCPU_hours": 0.3, "longest_run": "Our DFT code, revPBE single point (12 atoms, 240 k-points, spin-polarised, light settings): 61 s on 4 vCPUs (Intel Xeon)"}, {"method": "RPBE", "program": "our DFT code", "values": {"formation energy": -0.515}, "minus_measured": {"formation energy": -0.029}, "volume_above_measured_percent": 3.5, "vCPU_hours": 0.22, "longest_run": "Our DFT code, RPBE single point (12 atoms, 240 k-points, spin-polarised, light settings): 27 s on 4 vCPUs (Intel Xeon)"}], "GGAs with dispersion forces": [{"method": "BEEF-vdW", "program": "VASP 6.6.1", "values": {"formation energy": -0.516}, "minus_measured": {"formation energy": -0.03}, "volume_above_measured_percent": 2.2}, {"method": "optB86b-vdW", "program": "VASP 6.6.1", "values": {"formation energy": -0.541}, "minus_measured": {"formation energy": -0.055}, "volume_above_measured_percent": -0.3}, {"method": "optB88-vdW", "program": "VASP 6.6.1", "values": {"formation energy": -0.468}, "minus_measured": {"formation energy": 0.018}, "volume_above_measured_percent": 1.8}, {"method": "PBE+D3", "program": "our DFT code", "values": {"formation energy": -0.63}, "minus_measured": {"formation energy": -0.144}, "volume_above_measured_percent": -2.7, "vCPU_hours": 0.28, "longest_run": "Our DFT code, PBE+D3 single point (12 atoms, 240 k-points, spin-polarised, light settings): 67 s on 4 vCPUs (Intel Xeon)"}, {"method": "rev-vdW-DF2", "program": "VASP 6.6.1", "values": {"formation energy": -0.54}, "minus_measured": {"formation energy": -0.054}, "volume_above_measured_percent": -0.1}, {"method": "revPBE+D3", "program": "our DFT code", "values": {"formation energy": -0.689}, "minus_measured": {"formation energy": -0.203}, "volume_above_measured_percent": -4.6, "vCPU_hours": 0.22, "longest_run": "Our DFT code, revPBE+D3 single point (12 atoms, 240 k-points, spin-polarised, light settings): 29 s on 4 vCPUs (AMD EPYC)"}, {"method": "rVV10", "program": "VASP 6.6.1", "values": {"formation energy": -0.458}, "minus_measured": {"formation energy": 0.028}, "volume_above_measured_percent": 2.5}, {"method": "vdW-DF-cx", "program": "VASP 6.6.1", "values": {"formation energy": -0.581}, "minus_measured": {"formation energy": -0.095}, "volume_above_measured_percent": -1.7}, {"method": "vdW-DF2", "program": "VASP 6.6.1", "caution": "Some of these results are doubtful; see the notes after them.", "values": {"formation energy": -0.295}, "minus_measured": {"formation energy": 0.191}, "volume_above_measured_percent": 12.3, "notes_on_the_results": {"notes": ["Its relaxation moved far from the starting structure, so its bonding may differ from the real crystal's."]}}, {"method": "vdW-DF3-opt2", "program": "VASP 6.6.1", "values": {"formation energy": -0.546}, "minus_measured": {"formation energy": -0.06}, "volume_above_measured_percent": -0.4}, {"method": "BEEF-vdW, with its ensemble's spread", "program": "VASP 6.6.1", "relaxed_again_from": "r²SCAN", "uncertainty_of_the_calculation": {"formation energy": 0.14}, "values": {"formation energy": -0.516}, "minus_measured": {"formation energy": -0.03}}], "meta-GGAs": [{"method": "LAK", "program": "VASP 6.6.1", "values": {"formation energy": -0.401}, "minus_measured": {"formation energy": 0.085}, "volume_above_measured_percent": 1.4}, {"method": "MS2", "program": "VASP 6.6.1", "values": {"formation energy": -0.439}, "minus_measured": {"formation energy": 0.047}, "volume_above_measured_percent": -2.9}, {"method": "OFR2", "program": "VASP 6.6.1", "notes": ["In our tests this functional took one or more elements, which it isn't run on, to energies that seem too low by over 0.1 eV per atom. A compound could do the same."], "values": {"formation energy": -0.525}, "minus_measured": {"formation energy": -0.039}, "volume_above_measured_percent": -2.6}, {"method": "revTPSS", "program": "VASP 6.6.1", "notes": ["In our tests this functional took one or more elements, which it isn't run on, to energies that seem too low by over 0.1 eV per atom. A compound could do the same."], "values": {"formation energy": -0.632}, "minus_measured": {"formation energy": -0.146}, "volume_above_measured_percent": -3.6}, {"method": "r²SCAN", "program": "our DFT code", "values": {"formation energy": -0.529, "cohesive energy": 5.19}, "minus_measured": {"formation energy": -0.043, "cohesive energy": 0.18}, "volume_above_measured_percent": -2.4, "vCPU_hours": 0.43, "longest_run": "Our DFT code, r²SCAN single point (12 atoms, 240 k-points, spin-polarised, light settings): 64 s on 4 vCPUs (AMD EPYC)"}, {"method": "r²SCAN", "program": "VASP 6.6.1", "values": {"formation energy": -0.525, "cohesive energy": 5.17}, "minus_measured": {"formation energy": -0.039, "cohesive energy": 0.16}, "volume_above_measured_percent": -2.5}, {"method": "r²SCAN", "program": "ABINIT 10.8.3", "values": {"formation energy": -0.524}, "minus_measured": {"formation energy": -0.038}, "volume_above_measured_percent": -2.0}, {"method": "r²SCAN+D3", "program": "our DFT code", "values": {"formation energy": -0.57}, "minus_measured": {"formation energy": -0.084}, "volume_above_measured_percent": -4.1, "vCPU_hours": 0.51, "longest_run": "Our DFT code, r²SCAN+D3 single point (12 atoms, 240 k-points, spin-polarised, light settings): 67 s on 4 vCPUs (AMD EPYC)"}, {"method": "r²SCAN+D4", "program": "our DFT code", "values": {"formation energy": -0.559}, "minus_measured": {"formation energy": -0.073}, "volume_above_measured_percent": -3.5, "vCPU_hours": 0.32, "longest_run": "Our DFT code, r²SCAN+D4 single point (12 atoms, 240 k-points, spin-polarised, light settings): 60 s on 4 vCPUs (AMD EPYC)"}, {"method": "r²SCAN+rVV10", "program": "our DFT code", "values": {"formation energy": -0.542, "cohesive energy": 5.42}, "minus_measured": {"formation energy": -0.056, "cohesive energy": 0.41}, "volume_above_measured_percent": -3.2, "vCPU_hours": 0.54, "longest_run": "Our DFT code, r²SCAN+rVV10 single point (12 atoms, 72 k-points, spin-polarised): 42 s on 4 vCPUs (AMD EPYC)"}, {"method": "r²SCAN-L", "program": "VASP 6.6.1", "notes": ["In our tests this functional took one or more elements, which it isn't run on, to energies that seem too low by over 0.1 eV per atom. A compound could do the same."], "values": {"formation energy": -0.446}, "minus_measured": {"formation energy": 0.04}, "volume_above_measured_percent": -0.2}], "hybrid functionals": [{"method": "B3LYP", "program": "our DFT code", "values": {"formation energy": -0.438}, "minus_measured": {"formation energy": 0.048}, "volume_above_measured_percent": 3.4, "vCPU_hours": 8.5, "longest_run": "Our DFT code, B3LYP relaxation (12 atoms, 108 k-points, 7 steps): 13 min on 16 vCPUs (AMD EPYC)"}, {"method": "HSE06", "program": "our DFT code", "values": {"formation energy": -0.567}, "minus_measured": {"formation energy": -0.081}, "volume_above_measured_percent": -1.9, "vCPU_hours": 4.4, "longest_run": "Our DFT code, HSE06 single point (12 atoms, 108 k-points, spin-polarised): 7.0 min on 16 vCPUs (AMD EPYC)", "notes_on_the_results": {"notes": ["Its formation energy is from fcc Ni (space group Fm-3m, antiferromagnetic in the lowest state that our search found in HSE06, unlike the real metal) and Si (space group Fd-3m)."]}}, {"method": "HSE06+D3", "program": "our DFT code", "values": {"formation energy": -0.69}, "minus_measured": {"formation energy": -0.204}, "volume_above_measured_percent": -6.4, "vCPU_hours": 3.4, "longest_run": "Our DFT code, HSE06+D3 relaxation (12 atoms, 108 k-points, 9 steps): 5.4 min on 16 vCPUs (AMD EPYC)"}, {"method": "HSEsol", "program": "our DFT code", "values": {"formation energy": -0.646}, "minus_measured": {"formation energy": -0.16}, "volume_above_measured_percent": -4.6, "vCPU_hours": 3.7, "longest_run": "Our DFT code, HSEsol single point (12 atoms, 108 k-points, spin-polarised): 4.5 min on 16 vCPUs (Intel Xeon)"}, {"method": "PBE0", "program": "our DFT code", "values": {"formation energy": -0.577}, "minus_measured": {"formation energy": -0.091}, "volume_above_measured_percent": -2.1, "vCPU_hours": 6.2, "longest_run": "Our DFT code, PBE0 relaxation (12 atoms, 108 k-points, 9 steps): 12 min on 16 vCPUs (Intel Xeon)", "notes_on_the_results": {"notes": ["Its formation energy is from fcc Ni (space group Fm-3m, antiferromagnetic in the lowest state that our search found in PBE0, unlike the real metal) and Si (space group Fd-3m)."]}}, {"method": "r²SCAN0", "program": "our DFT code", "values": {"formation energy": -0.471}, "minus_measured": {"formation energy": 0.015}, "volume_above_measured_percent": -4.4, "vCPU_hours": 5.9, "longest_run": "Our DFT code, r²SCAN0 single point (12 atoms, 108 k-points, spin-polarised): 7.2 min on 16 vCPUs (Intel Xeon)", "notes_on_the_results": {"notes": ["Its formation energy is from fcc Ni (space group Fm-3m, antiferromagnetic in the lowest state that our search found in r²SCAN0, unlike the real metal) and Si (space group Fd-3m)."]}}, {"method": "r²SCANh", "program": "our DFT code", "values": {"formation energy": -0.554}, "minus_measured": {"formation energy": -0.068}, "volume_above_measured_percent": -3.1, "vCPU_hours": 3.6, "longest_run": "Our DFT code, r²SCANh relaxation (12 atoms, 108 k-points, 10 steps): 7.3 min on 16 vCPUs (AMD EPYC)"}], "the RPA": [{"method": "RPA", "program": "VASP 6.6.1", "structure_from": "r²SCAN", "uncertainty_of_the_calculation": {"formation energy": 0.04, "cohesive energy": 0.41}, "notes": ["The RPA's orbitals, r²SCAN's and not PBEsol's, were chosen here partly because they matched measured energies and volumes slightly better, in tests that may have included this crystal."], "values": {"formation energy": -0.44, "cohesive energy": 4.77}, "minus_measured": {"formation energy": 0.05, "cohesive energy": -0.24}}]}, "without_a_value": [{"methods": ["PBE+U in our DFT code"], "why": "Our set-up doesn't run it: PBE+U's Hubbard U and elements' energies were fitted to oxides, and don't hold in an alloy."}, {"methods": ["SCAN in VASP"], "why": "Our set-up doesn't run it."}, {"methods": ["AFQMC on cohesion, on r²SCAN in our DFT code"], "why": "Our set-up doesn't run it: This set-up of AFQMC has no energy for a free atom of Ni."}, {"methods": ["diffusion Monte Carlo on cohesion, on r²SCAN in our DFT code"], "why": "Our set-up doesn't run it: As it's set up here, diffusion Monte Carlo takes only an insulator without moments, and this crystal isn't one."}]}